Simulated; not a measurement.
{"formula": "ZnSe", "space_group": "F-43m", "property": "stiffness", "units": {"bulk modulus": "GPa", "isotropic shear modulus": "GPa", "isotropic Young's modulus": "GPa", "elastic constant C₁₁": "GPa", "elastic constant C₁₂": "GPa", "elastic constant C₄₄": "GPa", "hardness": "GPa"}, "notes": ["Crystals usually soften as they warm, so a modulus that is measured at room temperature tends to lie below the true one at 0 K.", "A hardness depends on the load, and on the sample's defects and grain size.", "The starting structure is a measured one from the Crystallography Open Database, with 2 atoms in the primitive cell.", "A method without structure_from relaxed the crystal itself. Its time sums all of its runs on this crystal, with any search of magnetic orders. A method with structure_from starts from that ground state, whose runs its time leaves out, and so does one with relaxed_again_from, which then relaxes the crystal by its own method. Runs on elements and free atoms, which many crystals share, are mostly left out too. Machines differ, so like runs' times can differ severalfold. K-points are counted before symmetry."], "measured": [{"quantity": "bulk modulus", "value": 62.4, "source": "quoted by Toher et al., arXiv:1611.05714, 2016"}, {"quantity": "isotropic shear modulus", "value": 28.9, "conditions": "by ultrasonic pulse-echo overlap, on a polycrystal", "source": "Kulin et al., Proceedings of Fourth Annual Conference of Infrared Laser Window Materials, 1975"}, {"quantity": "isotropic Young's modulus", "value": 75.4, "conditions": "by ultrasonic pulse-echo overlap, on a polycrystal", "source": "Kulin et al., Proceedings of Fourth Annual Conference of Infrared Laser Window Materials, 1975"}, {"quantity": "isotropic Poisson's ratio", "value": 0.306, "conditions": "by ultrasonic pulse-echo overlap, on a polycrystal", "source": "Kulin et al., Proceedings of Fourth Annual Conference of Infrared Laser Window Materials, 1975"}, {"quantity": "elastic constant C₁₁", "value": 85.9, "conditions": "at 295 K, by ultrasonic echo measurement", "source": "quoted by Wang et al., arXiv:1204.6102, 2012"}, {"quantity": "elastic constant C₁₂", "value": 50.6, "conditions": "at 295 K, by ultrasonic echo measurement", "source": "quoted by Wang et al., arXiv:1204.6102, 2012"}, {"quantity": "elastic constant C₄₄", "value": 40.6, "conditions": "at 295 K, by ultrasonic echo measurement", "source": "quoted by Wang et al., arXiv:1204.6102, 2012"}, {"quantity": "hardness", "value": 1.1, "conditions": "under a load of 0.5 N, at room temperature, by Vickers indentation, on the (111) face of a single crystal", "source": "Yonenaga, Chemistry for Sustainable Development, 2001"}], "calculated": {"learned potentials": [{"method": "PET-MAD, Reuss's bound at 300 K, on a structure that the potential relaxed and DFT didn't", "program": "the learned potential PET-MAD", "relaxed_again_from": "r²SCAN", "calculation": "quasi-harmonic phonons in a learned potential", "values": {"bulk modulus": 58.7}, "details": {"bulk modulus": "and 60.9 at 0 K without vibrations"}, "minus_measured": {"bulk modulus": -3.7}, "vCPU_hours": 0.033, "longest_run": "The learned potential PET-MAD, relaxation, and quasi-harmonic phonons in supercells (2-atom unit cell): 20 s on 4 vCPUs (AMD EPYC)"}, {"method": "PET-OMAD, Reuss's bound at 300 K, on a structure that the potential relaxed and DFT didn't", "program": "the learned potential PET-OMAD", "relaxed_again_from": "r²SCAN", "calculation": "quasi-harmonic phonons in a learned potential", "values": {"bulk modulus": 60.5}, "details": {"bulk modulus": "and 62.4 at 0 K without vibrations"}, "minus_measured": {"bulk modulus": -1.9}, "vCPU_hours": 0.038, "longest_run": "The learned potential PET-OMAD, relaxation, and quasi-harmonic phonons in supercells (2-atom unit cell): 26 s on 4 vCPUs (AMD EPYC)"}, {"method": "PET-OMat, Reuss's bound at 300 K, on a structure that the potential relaxed and DFT didn't", "program": "the learned potential PET-OMat", "relaxed_again_from": "r²SCAN", "calculation": "quasi-harmonic phonons in a learned potential", "values": {"bulk modulus": 54.1}, "details": {"bulk modulus": "and 56.0 at 0 K without vibrations"}, "minus_measured": {"bulk modulus": -8.3}, "vCPU_hours": 0.03, "longest_run": "The learned potential PET-OMat, relaxation, and quasi-harmonic phonons in supercells (2-atom unit cell): 18 s on 4 vCPUs (AMD EPYC)"}], "the local density approximation": [{"method": "LDA", "program": "our DFT code", "structure_from": "LDA", "calculation": "small strains", "values": {"bulk modulus": 71.5, "isotropic shear modulus": 31.1, "isotropic Young's modulus": 81.6, "isotropic Poisson's ratio": 0.31, "elastic constant C₁₁": 97.2, "elastic constant C₁₂": 58.6, "elastic constant C₄₄": 42.9}, "minus_measured": {"bulk modulus": 9.1, "isotropic shear modulus": 2.2, "isotropic Young's modulus": 6.2, "isotropic Poisson's ratio": 0.004, "elastic constant C₁₁": 11.3, "elastic constant C₁₂": 8.0, "elastic constant C₄₄": 2.3}, "vCPU_hours": 0.0089, "longest_run": "Our DFT code, LDA relaxation in a fixed cell for the elastic constants (2 atoms, 432 k-points, 3 steps): 4 s on 4 vCPUs (Intel Xeon)"}], "GGAs": [{"method": "AM05", "program": "VASP 6.6.1", "structure_from": "AM05", "calculation": "small strains", "values": {"bulk modulus": 61.8, "isotropic shear modulus": 29.5, "isotropic Young's modulus": 76.3, "isotropic Poisson's ratio": 0.294, "elastic constant C₁₁": 86.6, "elastic constant C₁₂": 49.4, "elastic constant C₄₄": 40.1}, "minus_measured": {"bulk modulus": -0.6, "isotropic shear modulus": 0.6, "isotropic Young's modulus": 0.9, "isotropic Poisson's ratio": -0.012, "elastic constant C₁₁": 0.7, "elastic constant C₁₂": -1.2, "elastic constant C₄₄": -0.5}}, {"method": "BLYP", "program": "our DFT code", "structure_from": "BLYP", "calculation": "small strains", "values": {"bulk modulus": 48.4, "isotropic shear modulus": 26.4, "isotropic Young's modulus": 67.0, "isotropic Poisson's ratio": 0.269, "elastic constant C₁₁": 71.5, "elastic constant C₁₂": 36.9, "elastic constant C₄₄": 35.1}, "minus_measured": {"bulk modulus": -14.0, "isotropic shear modulus": -2.5, "isotropic Young's modulus": -8.4, "isotropic Poisson's ratio": -0.037, "elastic constant C₁₁": -14.4, "elastic constant C₁₂": -13.7, "elastic constant C₄₄": -5.5}, "vCPU_hours": 0.04, "longest_run": "Our DFT code, BLYP relaxation in a fixed cell for the elastic constants (2 atoms, 1,024 k-points, 3 steps): 27 s on 4 vCPUs (Intel Xeon)"}, {"method": "PBE", "program": "our DFT code", "structure_from": "PBE", "calculation": "small strains", "values": {"bulk modulus": 56.6, "isotropic shear modulus": 27.3, "isotropic Young's modulus": 70.6, "isotropic Poisson's ratio": 0.292, "elastic constant C₁₁": 79.7, "elastic constant C₁₂": 45.1, "elastic constant C₄₄": 37.1}, "minus_measured": {"bulk modulus": -5.8, "isotropic shear modulus": -1.6, "isotropic Young's modulus": -4.8, "isotropic Poisson's ratio": -0.014, "elastic constant C₁₁": -6.2, "elastic constant C₁₂": -5.5, "elastic constant C₄₄": -3.5}, "vCPU_hours": 0.037, "longest_run": "Our DFT code, PBE relaxation in a fixed cell for the elastic constants (2 atoms, 7×7×7 k-mesh, 3 steps): 19 s on 4 vCPUs (Intel Xeon)"}, {"method": "PBEsol", "program": "our DFT code", "structure_from": "PBEsol", "calculation": "small strains", "values": {"bulk modulus": 65.0, "isotropic shear modulus": 28.8, "isotropic Young's modulus": 75.4, "isotropic Poisson's ratio": 0.307, "elastic constant C₁₁": 88.9, "elastic constant C₁₂": 53.1, "elastic constant C₄₄": 39.7}, "minus_measured": {"bulk modulus": 2.6, "isotropic shear modulus": -0.1, "isotropic Young's modulus": 0.0, "isotropic Poisson's ratio": 0.001, "elastic constant C₁₁": 3.0, "elastic constant C₁₂": 2.5, "elastic constant C₄₄": -0.9}, "vCPU_hours": 0.022, "longest_run": "Our DFT code, PBEsol relaxation in a fixed cell for the elastic constants (2 atoms, 432 k-points, 3 steps): 10 s on 4 vCPUs (Intel Xeon)"}, {"method": "PBEsol, Reuss's bound at 300 K, on the crystal relaxed again in that", "program": "Our DFT code; the learned potential PET-OMAD; the learned potential PET-MAD; the learned potential PET-OMat", "relaxed_again_from": "r²SCAN", "calculation": "quasi-harmonic phonons", "notes": ["Learned potentials only chose its wavevectors and screened its stability."], "values": {"bulk modulus": 63.2}, "details": {"bulk modulus": "and 65.2 at 0 K without vibrations"}, "minus_measured": {"bulk modulus": 0.8}, "vCPU_hours": 1.4, "longest_run": "Our DFT code, PBEsol single point (12 atoms, 96 k-points): 66 s on 4 vCPUs (Intel Xeon)"}, {"method": "revPBE", "program": "our DFT code", "structure_from": "revPBE", "calculation": "small strains", "values": {"bulk modulus": 51.8, "isotropic shear modulus": 26.4, "isotropic Young's modulus": 67.8, "isotropic Poisson's ratio": 0.282, "elastic constant C₁₁": 74.5, "elastic constant C₁₂": 40.5, "elastic constant C₄₄": 35.5}, "minus_measured": {"bulk modulus": -10.6, "isotropic shear modulus": -2.5, "isotropic Young's modulus": -7.6, "isotropic Poisson's ratio": -0.024, "elastic constant C₁₁": -11.4, "elastic constant C₁₂": -10.1, "elastic constant C₄₄": -5.1}, "vCPU_hours": 0.0089, "longest_run": "Our DFT code, revPBE relaxation in a fixed cell for the elastic constants (2 atoms, 7×7×7 k-mesh, 3 steps): 4 s on 4 vCPUs (Intel Xeon)"}, {"method": "RPBE", "program": "our DFT code", "structure_from": "RPBE", "calculation": "small strains", "values": {"bulk modulus": 50.2, "isotropic shear modulus": 26.1, "isotropic Young's modulus": 66.8, "isotropic Poisson's ratio": 0.278, "elastic constant C₁₁": 72.7, "elastic constant C₁₂": 39.0, "elastic constant C₄₄": 35.0}, "minus_measured": {"bulk modulus": -12.2, "isotropic shear modulus": -2.8, "isotropic Young's modulus": -8.6, "isotropic Poisson's ratio": -0.028, "elastic constant C₁₁": -13.2, "elastic constant C₁₂": -11.6, "elastic constant C₄₄": -5.6}, "vCPU_hours": 0.011, "longest_run": "Our DFT code, RPBE relaxation in a fixed cell for the elastic constants (2 atoms, 7×7×7 k-mesh, 3 steps): 5 s on 4 vCPUs (Intel Xeon)"}], "GGAs with dispersion forces": [{"method": "BEEF-vdW", "program": "VASP 6.6.1", "structure_from": "BEEF-vdW", "calculation": "small strains", "values": {"bulk modulus": 52.8, "isotropic shear modulus": 26.2, "isotropic Young's modulus": 67.5, "isotropic Poisson's ratio": 0.287, "elastic constant C₁₁": 74.7, "elastic constant C₁₂": 41.8, "elastic constant C₄₄": 35.8}, "minus_measured": {"bulk modulus": -9.6, "isotropic shear modulus": -2.7, "isotropic Young's modulus": -7.9, "isotropic Poisson's ratio": -0.019, "elastic constant C₁₁": -11.2, "elastic constant C₁₂": -8.8, "elastic constant C₄₄": -4.8}}, {"method": "optB86b-vdW", "program": "VASP 6.6.1", "structure_from": "optB86b-vdW", "calculation": "small strains", "values": {"bulk modulus": 60.7, "isotropic shear modulus": 27.1, "isotropic Young's modulus": 70.7, "isotropic Poisson's ratio": 0.306, "elastic constant C₁₁": 82.8, "elastic constant C₁₂": 49.6, "elastic constant C₄₄": 37.6}, "minus_measured": {"bulk modulus": -1.7, "isotropic shear modulus": -1.8, "isotropic Young's modulus": -4.7, "isotropic Poisson's ratio": 0.0, "elastic constant C₁₁": -3.1, "elastic constant C₁₂": -1.0, "elastic constant C₄₄": -3.0}}, {"method": "optB88-vdW", "program": "VASP 6.6.1", "structure_from": "optB88-vdW", "calculation": "small strains", "values": {"bulk modulus": 58.5, "isotropic shear modulus": 26.6, "isotropic Young's modulus": 69.3, "isotropic Poisson's ratio": 0.302, "elastic constant C₁₁": 80.4, "elastic constant C₁₂": 47.6, "elastic constant C₄₄": 36.8}, "minus_measured": {"bulk modulus": -3.9, "isotropic shear modulus": -2.3, "isotropic Young's modulus": -6.1, "isotropic Poisson's ratio": -0.004, "elastic constant C₁₁": -5.5, "elastic constant C₁₂": -3.0, "elastic constant C₄₄": -3.8}}, {"method": "PBE+D3", "program": "our DFT code", "structure_from": "PBE+D3", "calculation": "small strains", "values": {"bulk modulus": 63.2, "isotropic shear modulus": 27.5, "isotropic Young's modulus": 72.1, "isotropic Poisson's ratio": 0.31, "elastic constant C₁₁": 85.5, "elastic constant C₁₂": 52.0, "elastic constant C₄₄": 38.5}, "minus_measured": {"bulk modulus": 0.8, "isotropic shear modulus": -1.4, "isotropic Young's modulus": -3.3, "isotropic Poisson's ratio": 0.004, "elastic constant C₁₁": -0.4, "elastic constant C₁₂": 1.4, "elastic constant C₄₄": -2.1}, "vCPU_hours": 0.02, "longest_run": "Our DFT code, PBE+D3 relaxation in a fixed cell for the elastic constants (2 atoms, 432 k-points, 3 steps): 12 s on 4 vCPUs (Intel Xeon)"}, {"method": "rev-vdW-DF2", "program": "VASP 6.6.1", "structure_from": "rev-vdW-DF2", "calculation": "small strains", "values": {"bulk modulus": 59.6, "isotropic shear modulus": 27.1, "isotropic Young's modulus": 70.7, "isotropic Poisson's ratio": 0.303, "elastic constant C₁₁": 81.9, "elastic constant C₁₂": 48.5, "elastic constant C₄₄": 37.6}, "minus_measured": {"bulk modulus": -2.8, "isotropic shear modulus": -1.8, "isotropic Young's modulus": -4.7, "isotropic Poisson's ratio": -0.003, "elastic constant C₁₁": -4.0, "elastic constant C₁₂": -2.1, "elastic constant C₄₄": -3.0}}, {"method": "revPBE+D3", "program": "our DFT code", "structure_from": "revPBE+D3", "calculation": "small strains", "values": {"bulk modulus": 65.1, "isotropic shear modulus": 26.7, "isotropic Young's modulus": 70.4, "isotropic Poisson's ratio": 0.32, "elastic constant C₁₁": 86.1, "elastic constant C₁₂": 54.6, "elastic constant C₄₄": 38.0}, "minus_measured": {"bulk modulus": 2.7, "isotropic shear modulus": -2.2, "isotropic Young's modulus": -5.0, "isotropic Poisson's ratio": 0.014, "elastic constant C₁₁": 0.2, "elastic constant C₁₂": 4.0, "elastic constant C₄₄": -2.6}, "vCPU_hours": 0.02, "longest_run": "Our DFT code, revPBE+D3 relaxation in a fixed cell for the elastic constants (2 atoms, 432 k-points, 3 steps): 14 s on 4 vCPUs (Intel Xeon)"}, {"method": "rVV10", "program": "VASP 6.6.1", "structure_from": "rVV10", "calculation": "small strains", "values": {"bulk modulus": 56.6, "isotropic shear modulus": 25.6, "isotropic Young's modulus": 66.8, "isotropic Poisson's ratio": 0.303, "elastic constant C₁₁": 77.8, "elastic constant C₁₂": 46.0, "elastic constant C₄₄": 35.4}, "minus_measured": {"bulk modulus": -5.8, "isotropic shear modulus": -3.3, "isotropic Young's modulus": -8.6, "isotropic Poisson's ratio": -0.003, "elastic constant C₁₁": -8.1, "elastic constant C₁₂": -4.6, "elastic constant C₄₄": -5.2}}, {"method": "vdW-DF-cx", "program": "VASP 6.6.1", "structure_from": "vdW-DF-cx", "calculation": "small strains", "values": {"bulk modulus": 62.1, "isotropic shear modulus": 27.3, "isotropic Young's modulus": 71.5, "isotropic Poisson's ratio": 0.308, "elastic constant C₁₁": 84.4, "elastic constant C₁₂": 51.0, "elastic constant C₄₄": 38.0}, "minus_measured": {"bulk modulus": -0.3, "isotropic shear modulus": -1.6, "isotropic Young's modulus": -3.9, "isotropic Poisson's ratio": 0.002, "elastic constant C₁₁": -1.5, "elastic constant C₁₂": 0.4, "elastic constant C₄₄": -2.6}}, {"method": "vdW-DF2", "program": "VASP 6.6.1", "structure_from": "vdW-DF2", "calculation": "small strains", "values": {"bulk modulus": 46.4, "isotropic shear modulus": 23.5, "isotropic Young's modulus": 60.4, "isotropic Poisson's ratio": 0.283, "elastic constant C₁₁": 66.5, "elastic constant C₁₂": 36.4, "elastic constant C₄₄": 31.8}, "minus_measured": {"bulk modulus": -16.0, "isotropic shear modulus": -5.4, "isotropic Young's modulus": -15.0, "isotropic Poisson's ratio": -0.023, "elastic constant C₁₁": -19.4, "elastic constant C₁₂": -14.2, "elastic constant C₄₄": -8.8}}, {"method": "vdW-DF3-opt2", "program": "VASP 6.6.1", "structure_from": "vdW-DF3-opt2", "calculation": "small strains", "values": {"bulk modulus": 60.5, "isotropic shear modulus": 27.3, "isotropic Young's modulus": 71.3, "isotropic Poisson's ratio": 0.304, "elastic constant C₁₁": 82.9, "elastic constant C₁₂": 49.4, "elastic constant C₄₄": 37.9}, "minus_measured": {"bulk modulus": -1.9, "isotropic shear modulus": -1.6, "isotropic Young's modulus": -4.1, "isotropic Poisson's ratio": -0.002, "elastic constant C₁₁": -3.0, "elastic constant C₁₂": -1.2, "elastic constant C₄₄": -2.7}}], "meta-GGAs": [{"method": "LAK", "program": "VASP 6.6.1", "structure_from": "LAK", "calculation": "small strains", "values": {"bulk modulus": 61.6, "isotropic shear modulus": 31.6, "isotropic Young's modulus": 81.0, "isotropic Poisson's ratio": 0.281, "elastic constant C₁₁": 86.3, "elastic constant C₁₂": 49.3, "elastic constant C₄₄": 45.3}, "minus_measured": {"bulk modulus": -0.8, "isotropic shear modulus": 2.7, "isotropic Young's modulus": 5.6, "isotropic Poisson's ratio": -0.025, "elastic constant C₁₁": 0.4, "elastic constant C₁₂": -1.3, "elastic constant C₄₄": 4.7}}, {"method": "MS2", "program": "VASP 6.6.1", "structure_from": "MS2", "calculation": "small strains", "values": {"bulk modulus": 66.2, "isotropic shear modulus": 29.4, "isotropic Young's modulus": 76.8, "isotropic Poisson's ratio": 0.306, "elastic constant C₁₁": 90.7, "elastic constant C₁₂": 53.9, "elastic constant C₄₄": 40.3}, "minus_measured": {"bulk modulus": 3.8, "isotropic shear modulus": 0.5, "isotropic Young's modulus": 1.4, "isotropic Poisson's ratio": 0.0, "elastic constant C₁₁": 4.8, "elastic constant C₁₂": 3.3, "elastic constant C₄₄": -0.3}}, {"method": "OFR2", "program": "VASP 6.6.1", "structure_from": "OFR2", "calculation": "small strains", "values": {"bulk modulus": 65.9, "isotropic shear modulus": 29.0, "isotropic Young's modulus": 75.9, "isotropic Poisson's ratio": 0.308, "elastic constant C₁₁": 89.9, "elastic constant C₁₂": 53.9, "elastic constant C₄₄": 39.9}, "minus_measured": {"bulk modulus": 3.5, "isotropic shear modulus": 0.1, "isotropic Young's modulus": 0.5, "isotropic Poisson's ratio": 0.002, "elastic constant C₁₁": 4.0, "elastic constant C₁₂": 3.3, "elastic constant C₄₄": -0.7}}, {"method": "revTPSS", "program": "VASP 6.6.1", "structure_from": "revTPSS", "calculation": "small strains", "values": {"bulk modulus": 60.8, "isotropic shear modulus": 26.8, "isotropic Young's modulus": 70.1, "isotropic Poisson's ratio": 0.308, "elastic constant C₁₁": 82.8, "elastic constant C₁₂": 49.8, "elastic constant C₄₄": 37.1}, "minus_measured": {"bulk modulus": -1.6, "isotropic shear modulus": -2.1, "isotropic Young's modulus": -5.3, "isotropic Poisson's ratio": 0.002, "elastic constant C₁₁": -3.1, "elastic constant C₁₂": -0.8, "elastic constant C₄₄": -3.5}}, {"method": "r²SCAN", "program": "our DFT code", "structure_from": "r²SCAN", "calculation": "small strains", "values": {"bulk modulus": 65.2, "isotropic shear modulus": 30.1, "isotropic Young's modulus": 78.2, "isotropic Poisson's ratio": 0.3, "elastic constant C₁₁": 90.1, "elastic constant C₁₂": 52.7, "elastic constant C₄₄": 41.4}, "minus_measured": {"bulk modulus": 2.8, "isotropic shear modulus": 1.2, "isotropic Young's modulus": 2.8, "isotropic Poisson's ratio": -0.006, "elastic constant C₁₁": 4.2, "elastic constant C₁₂": 2.1, "elastic constant C₄₄": 0.8}, "vCPU_hours": 0.02, "longest_run": "Our DFT code, r²SCAN relaxation in a fixed cell for the elastic constants (2 atoms, 7×7×7 k-mesh, 3 steps): 12 s on 4 vCPUs (Intel Xeon Platinum 8488C)"}, {"method": "r²SCAN", "program": "VASP 6.6.1", "structure_from": "r²SCAN", "calculation": "small strains", "values": {"bulk modulus": 65.7, "isotropic shear modulus": 30.5, "isotropic Young's modulus": 79.2, "isotropic Poisson's ratio": 0.299, "elastic constant C₁₁": 90.6, "elastic constant C₁₂": 53.2, "elastic constant C₄₄": 42.4}, "minus_measured": {"bulk modulus": 3.3, "isotropic shear modulus": 1.6, "isotropic Young's modulus": 3.8, "isotropic Poisson's ratio": -0.007, "elastic constant C₁₁": 4.7, "elastic constant C₁₂": 2.6, "elastic constant C₄₄": 1.8}}, {"method": "r²SCAN+D3", "program": "our DFT code", "structure_from": "r²SCAN+D3", "calculation": "small strains", "values": {"bulk modulus": 67.9, "isotropic shear modulus": 30.2, "isotropic Young's modulus": 78.9, "isotropic Poisson's ratio": 0.306, "elastic constant C₁₁": 92.5, "elastic constant C₁₂": 55.6, "elastic constant C₄₄": 42.0}, "minus_measured": {"bulk modulus": 5.5, "isotropic shear modulus": 1.3, "isotropic Young's modulus": 3.5, "isotropic Poisson's ratio": 0.0, "elastic constant C₁₁": 6.6, "elastic constant C₁₂": 5.0, "elastic constant C₄₄": 1.4}, "vCPU_hours": 0.022, "longest_run": "Our DFT code, r²SCAN+D3 relaxation in a fixed cell for the elastic constants (2 atoms, 432 k-points, 3 steps): 10 s on 4 vCPUs (Intel Xeon)"}, {"method": "r²SCAN+D4", "program": "our DFT code", "structure_from": "r²SCAN+D4", "calculation": "small strains", "values": {"bulk modulus": 67.1, "isotropic shear modulus": 30.2, "isotropic Young's modulus": 78.7, "isotropic Poisson's ratio": 0.305, "elastic constant C₁₁": 91.8, "elastic constant C₁₂": 54.8, "elastic constant C₄₄": 41.8}, "minus_measured": {"bulk modulus": 4.7, "isotropic shear modulus": 1.3, "isotropic Young's modulus": 3.3, "isotropic Poisson's ratio": -0.001, "elastic constant C₁₁": 5.9, "elastic constant C₁₂": 4.2, "elastic constant C₄₄": 1.2}, "vCPU_hours": 0.021, "longest_run": "Our DFT code, r²SCAN+D4 relaxation in a fixed cell for the elastic constants (2 atoms, 432 k-points, 3 steps): 8 s on 4 vCPUs (Intel Xeon)"}, {"method": "r²SCAN+rVV10", "program": "our DFT code", "structure_from": "r²SCAN+rVV10", "calculation": "small strains", "values": {"bulk modulus": 67.9, "isotropic shear modulus": 29.8, "isotropic Young's modulus": 78.0, "isotropic Poisson's ratio": 0.309, "elastic constant C₁₁": 92.2, "elastic constant C₁₂": 55.8, "elastic constant C₄₄": 41.5}, "minus_measured": {"bulk modulus": 5.5, "isotropic shear modulus": 0.9, "isotropic Young's modulus": 2.6, "isotropic Poisson's ratio": 0.003, "elastic constant C₁₁": 6.3, "elastic constant C₁₂": 5.2, "elastic constant C₄₄": 0.9}, "vCPU_hours": 0.029, "longest_run": "Our DFT code, r²SCAN+rVV10 relaxation in a fixed cell for the elastic constants (2 atoms, 432 k-points, 3 steps): 13 s on 4 vCPUs (Intel Xeon)"}, {"method": "r²SCAN, Reuss's bound at 300 K", "program": "Our DFT code; the learned potential PET-OMAD; the learned potential PET-MAD; the learned potential PET-OMat", "structure_from": "r²SCAN", "calculation": "quasi-harmonic phonons", "notes": ["Learned potentials only chose its wavevectors and screened its stability."], "values": {"bulk modulus": 63.3}, "details": {"bulk modulus": "and 65.4 at 0 K without vibrations"}, "minus_measured": {"bulk modulus": 0.9}, "vCPU_hours": 4.0, "longest_run": "Our DFT code, r²SCAN single point (12 atoms, 96 k-points): 2.2 min on 4 vCPUs (Intel Xeon)"}, {"method": "SCAN", "program": "VASP 6.6.1", "structure_from": "SCAN", "calculation": "small strains", "values": {"bulk modulus": 65.7, "isotropic shear modulus": 30.7, "isotropic Young's modulus": 79.7, "isotropic Poisson's ratio": 0.298, "elastic constant C₁₁": 90.4, "elastic constant C₁₂": 53.3, "elastic constant C₄₄": 43.0}, "minus_measured": {"bulk modulus": 3.3, "isotropic shear modulus": 1.8, "isotropic Young's modulus": 4.3, "isotropic Poisson's ratio": -0.008, "elastic constant C₁₁": 4.5, "elastic constant C₁₂": 2.7, "elastic constant C₄₄": 2.4}}], "hybrid functionals": [{"method": "B3LYP", "program": "our DFT code", "structure_from": "B3LYP", "calculation": "small strains in a hybrid", "notes": ["Our DFT code strained the relaxed crystal in B3LYP. Its stresses are corrected for a coarse k-mesh by runs of r²SCAN."], "values": {"bulk modulus": 55.9, "isotropic shear modulus": 29.3, "isotropic Young's modulus": 74.9, "isotropic Poisson's ratio": 0.277, "elastic constant C₁₁": 81.1, "elastic constant C₁₂": 43.3, "elastic constant C₄₄": 39.4}, "minus_measured": {"bulk modulus": -6.5, "isotropic shear modulus": 0.4, "isotropic Young's modulus": -0.5, "isotropic Poisson's ratio": -0.029, "elastic constant C₁₁": -4.8, "elastic constant C₁₂": -7.3, "elastic constant C₄₄": -1.2}, "vCPU_hours": 0.16, "longest_run": "Our DFT code, B3LYP relaxation in a fixed cell for the elastic constants (2 atoms, 5×5×5 k-mesh, 2 steps): 16 s on 16 vCPUs (AMD EPYC)"}, {"method": "HSE06", "program": "our DFT code", "structure_from": "HSE06", "calculation": "small strains in HSE06", "notes": ["Our DFT code strained the relaxed crystal in HSE06. Its stresses are corrected for a coarse k-mesh by runs of r²SCAN."], "values": {"bulk modulus": 61.9, "isotropic shear modulus": 29.4, "isotropic Young's modulus": 76.0, "isotropic Poisson's ratio": 0.295, "elastic constant C₁₁": 86.5, "elastic constant C₁₂": 49.6, "elastic constant C₄₄": 40.1}, "minus_measured": {"bulk modulus": -0.5, "isotropic shear modulus": 0.5, "isotropic Young's modulus": 0.6, "isotropic Poisson's ratio": -0.011, "elastic constant C₁₁": 0.6, "elastic constant C₁₂": -1.0, "elastic constant C₄₄": -0.5}, "vCPU_hours": 0.11, "longest_run": "Our DFT code, HSE06 relaxation in a fixed cell for the elastic constants (2 atoms, 5×5×5 k-mesh, 2 steps): 10 s on 16 vCPUs (Intel Xeon)"}, {"method": "HSE06+D3", "program": "our DFT code", "structure_from": "HSE06+D3", "calculation": "small strains in HSE06", "notes": ["Our DFT code strained the relaxed crystal in HSE06+D3. Its stresses are corrected for a coarse k-mesh by runs of r²SCAN+rVV10."], "values": {"bulk modulus": 69.1, "isotropic shear modulus": 29.7, "isotropic Young's modulus": 78.0, "isotropic Poisson's ratio": 0.312, "elastic constant C₁₁": 92.9, "elastic constant C₁₂": 57.1, "elastic constant C₄₄": 41.8}, "minus_measured": {"bulk modulus": 6.7, "isotropic shear modulus": 0.8, "isotropic Young's modulus": 2.6, "isotropic Poisson's ratio": 0.006, "elastic constant C₁₁": 7.0, "elastic constant C₁₂": 6.5, "elastic constant C₄₄": 1.2}, "vCPU_hours": 0.12, "longest_run": "Our DFT code, r²SCAN+rVV10 relaxation in a fixed cell for the elastic constants (2 atoms, 432 k-points, 1 step): 15 s on 4 vCPUs (Intel Xeon)"}, {"method": "HSEsol", "program": "our DFT code", "structure_from": "HSEsol", "calculation": "small strains in a hybrid", "notes": ["Our DFT code strained the relaxed crystal in HSEsol. Its stresses are corrected for a coarse k-mesh by runs of r²SCAN."], "values": {"bulk modulus": 67.9, "isotropic shear modulus": 30.4, "isotropic Young's modulus": 79.4, "isotropic Poisson's ratio": 0.305, "elastic constant C₁₁": 93.3, "elastic constant C₁₂": 55.1, "elastic constant C₄₄": 41.5}, "minus_measured": {"bulk modulus": 5.5, "isotropic shear modulus": 1.5, "isotropic Young's modulus": 4.0, "isotropic Poisson's ratio": -0.001, "elastic constant C₁₁": 7.4, "elastic constant C₁₂": 4.5, "elastic constant C₄₄": 0.9}, "vCPU_hours": 0.15, "longest_run": "Our DFT code, HSEsol relaxation in a fixed cell for the elastic constants (2 atoms, 5×5×5 k-mesh, 2 steps): 14 s on 16 vCPUs (AMD EPYC)"}, {"method": "PBE0", "program": "our DFT code", "structure_from": "PBE0", "calculation": "small strains in a hybrid", "notes": ["Our DFT code strained the relaxed crystal in PBE0. Its stresses are corrected for a coarse k-mesh by runs of r²SCAN."], "values": {"bulk modulus": 62.8, "isotropic shear modulus": 29.6, "isotropic Young's modulus": 76.8, "isotropic Poisson's ratio": 0.296, "elastic constant C₁₁": 87.6, "elastic constant C₁₂": 50.4, "elastic constant C₄₄": 40.4}, "minus_measured": {"bulk modulus": 0.4, "isotropic shear modulus": 0.7, "isotropic Young's modulus": 1.4, "isotropic Poisson's ratio": -0.01, "elastic constant C₁₁": 1.7, "elastic constant C₁₂": -0.2, "elastic constant C₄₄": -0.2}, "vCPU_hours": 0.12, "longest_run": "Our DFT code, PBE0 relaxation in a fixed cell for the elastic constants (2 atoms, 5×5×5 k-mesh, 2 steps): 12 s on 16 vCPUs (AMD EPYC)"}, {"method": "r²SCAN0", "program": "our DFT code", "structure_from": "r²SCAN0", "calculation": "small strains in a hybrid", "notes": ["Our DFT code strained the relaxed crystal in r²SCAN0. Its stresses are corrected for a coarse k-mesh by runs of r²SCAN."], "values": {"bulk modulus": 67.3, "isotropic shear modulus": 30.9, "isotropic Young's modulus": 80.4, "isotropic Poisson's ratio": 0.301, "elastic constant C₁₁": 93.0, "elastic constant C₁₂": 54.5, "elastic constant C₄₄": 42.4}, "minus_measured": {"bulk modulus": 4.9, "isotropic shear modulus": 2.0, "isotropic Young's modulus": 5.0, "isotropic Poisson's ratio": -0.005, "elastic constant C₁₁": 7.1, "elastic constant C₁₂": 3.9, "elastic constant C₄₄": 1.8}, "vCPU_hours": 0.2, "longest_run": "Our DFT code, r²SCAN0 relaxation in a fixed cell for the elastic constants (2 atoms, 5×5×5 k-mesh, 1 step): 18 s on 16 vCPUs (AMD EPYC)"}, {"method": "r²SCANh", "program": "our DFT code", "structure_from": "r²SCANh", "calculation": "small strains in a hybrid", "notes": ["Our DFT code strained the relaxed crystal in r²SCANh. Its stresses are corrected for a coarse k-mesh by runs of r²SCAN."], "values": {"bulk modulus": 65.9, "isotropic shear modulus": 30.5, "isotropic Young's modulus": 79.2, "isotropic Poisson's ratio": 0.3, "elastic constant C₁₁": 91.2, "elastic constant C₁₂": 53.3, "elastic constant C₄₄": 41.9}, "minus_measured": {"bulk modulus": 3.5, "isotropic shear modulus": 1.6, "isotropic Young's modulus": 3.8, "isotropic Poisson's ratio": -0.006, "elastic constant C₁₁": 5.3, "elastic constant C₁₂": 2.7, "elastic constant C₄₄": 1.3}, "vCPU_hours": 0.11, "longest_run": "Our DFT code, r²SCAN relaxation in a fixed cell for the elastic constants (2 atoms, 7×7×7 k-mesh, 3 steps): 12 s on 4 vCPUs (Intel Xeon Platinum 8488C)"}], "the RPA": [{"method": "RPA", "program": "VASP 6.6.1; our DFT code", "structure_from": "r²SCAN", "calculation": "the RPA on the bulk modulus", "uncertainty_of_the_calculation": {"bulk modulus": 4.5}, "values": {"bulk modulus": 69.1}, "minus_measured": {"bulk modulus": 6.7}}], "quantum Monte Carlo and coupled clusters": [{"method": "AFQMC, under hydrostatic pressure", "program": "Our DFT code; VASP 6.6.1", "structure_from": "r²SCAN", "calculation": "AFQMC on the volume", "qualified_as": {"bulk modulus": "in a supercell of 8 atoms, carried to the infinite crystal by the RPA"}, "uncertainty_of_the_calculation": {"bulk modulus": 6.0}, "notes": ["Our DFT code calculated the energy by auxiliary-field quantum Monte Carlo (AFQMC) at 20.58, 22.74 and 25.13 Å³ per atom, in a supercell of 8 atoms at one k-point, with a basis made from PBEsol's orbitals. VASP carried it to the infinite crystal by the random-phase approximation (RPA) on Hartree–Fock orbitals."], "values": {"bulk modulus": 72.6}, "minus_measured": {"bulk modulus": 10.2}}]}}